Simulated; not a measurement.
{"formula": "Sm4GaSbS9", "space_group": "Aea2", "property": "cell", "units": {"volume": "Å³ per atom", "a": "Å", "b": "Å", "c": "Å"}, "notes": ["The measured volume is a single paper's, mostly at room temperature, and other papers' can differ from it by 1 or 2%.", "A calculated cell leaves out zero-point and thermal expansion, unless its method names them.", "The starting structure is a measured one from the Crystallography Open Database, with 60 atoms in the primitive cell.", "Our PAW files hold the 4f electrons of Sm in the core, as those of a trivalent ion, so its 4f moments and levels are left out unless a method treats that shell by name.", "A method without structure_from relaxed the crystal itself. Its time sums all of its runs on this crystal, with any search of magnetic orders. A method with structure_from starts from that ground state, whose runs its time leaves out, and so does one with relaxed_again_from, which then relaxes the crystal by its own method. Runs on elements and free atoms, which many crystals share, are mostly left out too. Machines differ, so like runs' times can differ severalfold. K-points are counted before symmetry."], "measured": [{"quantity": "volume", "value": 22.52, "conditions": "at an unlisted temperature", "source": "Chen et al., Journal of the American Chemical Society, 2011; COD 4105840"}, {"quantity": "a", "value": 13.64, "conditions": "at an unlisted temperature", "source": "Chen et al., Journal of the American Chemical Society, 2011; COD 4105840"}, {"quantity": "b", "value": 13.983, "conditions": "at an unlisted temperature", "source": "Chen et al., Journal of the American Chemical Society, 2011; COD 4105840"}, {"quantity": "c", "value": 14.166, "conditions": "at an unlisted temperature", "source": "Chen et al., Journal of the American Chemical Society, 2011; COD 4105840"}], "calculated": {"the local density approximation": [{"method": "LDA", "program": "our DFT code", "values": {"volume": 21.44, "a": 13.436, "b": 13.693, "c": 13.983}, "minus_measured": {"volume": -1.08, "a": -0.204, "b": -0.29, "c": -0.183}, "volume_above_measured_percent": -4.8, "vCPU_hours": 2.9, "longest_run": "Our DFT code, LDA single point with band energies (60 atoms, 8 k-points, bands at 47 k-points): 4.1 min on 16 vCPUs (AMD EPYC)"}], "GGAs": [{"method": "AM05", "program": "VASP 6.6.1", "values": {"volume": 22.28, "a": 13.562, "b": 13.863, "c": 14.22}, "minus_measured": {"volume": -0.24, "a": -0.078, "b": -0.12, "c": 0.054}, "volume_above_measured_percent": -1.0}, {"method": "BLYP", "program": "our DFT code", "values": {"volume": 25.0, "a": 13.98, "b": 14.508, "c": 14.793}, "minus_measured": {"volume": 2.48, "a": 0.34, "b": 0.525, "c": 0.627}, "volume_above_measured_percent": 11.0, "vCPU_hours": 3.3, "longest_run": "Our DFT code, BLYP relaxation (60 atoms, 8 k-points, 12 steps): 4.1 min on 16 vCPUs (AMD EPYC)"}, {"method": "PBE", "program": "VASP 6.6.1", "values": {"volume": 23.32, "a": 13.741, "b": 14.105, "c": 14.439}, "minus_measured": {"volume": 0.8, "a": 0.101, "b": 0.122, "c": 0.273}, "volume_above_measured_percent": 3.6}, {"method": "PBE", "program": "our DFT code", "values": {"volume": 23.3, "a": 13.737, "b": 14.103, "c": 14.433}, "minus_measured": {"volume": 0.78, "a": 0.097, "b": 0.12, "c": 0.267}, "volume_above_measured_percent": 3.5, "vCPU_hours": 4.7, "longest_run": "Our DFT code, PBE relaxation (60 atoms, 8 k-points, 8 steps): 4.6 min on 16 vCPUs (Intel Xeon)"}, {"method": "PBEsol", "program": "our DFT code", "values": {"volume": 22.07, "a": 13.543, "b": 13.826, "c": 14.142}, "minus_measured": {"volume": -0.45, "a": -0.097, "b": -0.157, "c": -0.024}, "volume_above_measured_percent": -2.0, "vCPU_hours": 6.1, "longest_run": "Our DFT code, PBEsol relaxation (60 atoms, 8 k-points, 10 steps): 7.9 min on 16 vCPUs (Intel Xeon)"}, {"method": "PBEsol", "program": "VASP 6.6.1", "values": {"volume": 22.08, "a": 13.546, "b": 13.826, "c": 14.144}, "minus_measured": {"volume": -0.44, "a": -0.094, "b": -0.157, "c": -0.022}, "volume_above_measured_percent": -2.0}, {"method": "revPBE", "program": "our DFT code", "values": {"volume": 23.99, "a": 13.833, "b": 14.254, "c": 14.6}, "minus_measured": {"volume": 1.47, "a": 0.193, "b": 0.271, "c": 0.434}, "volume_above_measured_percent": 6.5, "vCPU_hours": 5.5, "longest_run": "Our DFT code, revPBE relaxation (60 atoms, 8 k-points, 9 steps): 7.6 min on 16 vCPUs (Intel Xeon)"}, {"method": "RPBE", "program": "our DFT code", "values": {"volume": 24.26, "a": 13.871, "b": 14.314, "c": 14.665}, "minus_measured": {"volume": 1.74, "a": 0.231, "b": 0.331, "c": 0.499}, "volume_above_measured_percent": 7.8, "vCPU_hours": 4.3, "longest_run": "Our DFT code, RPBE relaxation (60 atoms, 8 k-points, 10 steps): 7.3 min on 16 vCPUs (Intel Xeon)"}], "GGAs with dispersion forces": [{"method": "BEEF-vdW", "program": "VASP 6.6.1", "values": {"volume": 23.57, "a": 13.805, "b": 14.208, "c": 14.418}, "minus_measured": {"volume": 1.05, "a": 0.165, "b": 0.225, "c": 0.252}, "volume_above_measured_percent": 4.7}, {"method": "optB86b-vdW", "program": "VASP 6.6.1", "values": {"volume": 22.55, "a": 13.654, "b": 13.967, "c": 14.193}, "minus_measured": {"volume": 0.03, "a": 0.014, "b": -0.016, "c": 0.027}, "volume_above_measured_percent": 0.2}, {"method": "optB88-vdW", "program": "VASP 6.6.1", "values": {"volume": 23.01, "a": 13.731, "b": 14.076, "c": 14.289}, "minus_measured": {"volume": 0.49, "a": 0.091, "b": 0.093, "c": 0.123}, "volume_above_measured_percent": 2.2}, {"method": "PBE+D3", "program": "our DFT code", "values": {"volume": 22.24, "a": 13.597, "b": 13.907, "c": 14.115}, "minus_measured": {"volume": -0.28, "a": -0.043, "b": -0.076, "c": -0.051}, "volume_above_measured_percent": -1.2, "vCPU_hours": 5.5, "longest_run": "Our DFT code, PBE+D3 single point with band energies (60 atoms, 8 k-points, bands at 36 k-points): 6.2 min on 16 vCPUs (Intel Xeon)"}, {"method": "rev-vdW-DF2", "program": "VASP 6.6.1", "values": {"volume": 22.61, "a": 13.664, "b": 13.979, "c": 14.206}, "minus_measured": {"volume": 0.09, "a": 0.024, "b": -0.004, "c": 0.04}, "volume_above_measured_percent": 0.4}, {"method": "revPBE+D3", "program": "our DFT code", "values": {"volume": 21.87, "a": 13.554, "b": 13.855, "c": 13.977}, "minus_measured": {"volume": -0.65, "a": -0.086, "b": -0.128, "c": -0.189}, "volume_above_measured_percent": -2.9, "vCPU_hours": 7.2, "longest_run": "Our DFT code, revPBE+D3 single point with band energies (60 atoms, 8 k-points, bands at 62 k-points): 9.8 min on 16 vCPUs (Intel Xeon)"}, {"method": "rVV10", "program": "VASP 6.6.1", "values": {"volume": 23.49, "a": 13.827, "b": 14.187, "c": 14.373}, "minus_measured": {"volume": 0.97, "a": 0.187, "b": 0.204, "c": 0.207}, "volume_above_measured_percent": 4.3}, {"method": "vdW-DF-cx", "program": "VASP 6.6.1", "values": {"volume": 22.19, "a": 13.595, "b": 13.881, "c": 14.11}, "minus_measured": {"volume": -0.33, "a": -0.045, "b": -0.102, "c": -0.056}, "volume_above_measured_percent": -1.4}, {"method": "vdW-DF2", "program": "VASP 6.6.1", "values": {"volume": 25.08, "a": 14.083, "b": 14.519, "c": 14.72}, "minus_measured": {"volume": 2.56, "a": 0.443, "b": 0.536, "c": 0.554}, "volume_above_measured_percent": 11.4}, {"method": "vdW-DF3-opt2", "program": "VASP 6.6.1", "values": {"volume": 22.47, "a": 13.64, "b": 13.948, "c": 14.169}, "minus_measured": {"volume": -0.05, "a": 0.0, "b": -0.035, "c": 0.003}, "volume_above_measured_percent": -0.2}], "meta-GGAs": [{"method": "LAK", "program": "VASP 6.6.1", "values": {"volume": 23.99, "a": 13.852, "b": 14.315, "c": 14.52}, "minus_measured": {"volume": 1.47, "a": 0.212, "b": 0.332, "c": 0.354}, "volume_above_measured_percent": 6.6}, {"method": "MS2", "program": "VASP 6.6.1", "values": {"volume": 22.63, "a": 13.631, "b": 13.956, "c": 14.275}, "minus_measured": {"volume": 0.11, "a": -0.009, "b": -0.027, "c": 0.109}, "volume_above_measured_percent": 0.5}, {"method": "OFR2", "program": "VASP 6.6.1", "values": {"volume": 22.37, "a": 13.59, "b": 13.92, "c": 14.193}, "minus_measured": {"volume": -0.15, "a": -0.05, "b": -0.063, "c": 0.027}, "volume_above_measured_percent": -0.6}, {"method": "r²SCAN", "program": "our DFT code", "values": {"volume": 23.04, "a": 13.695, "b": 14.084, "c": 14.335}, "minus_measured": {"volume": 0.52, "a": 0.055, "b": 0.101, "c": 0.169}, "volume_above_measured_percent": 2.3}, {"method": "r²SCAN", "program": "VASP 6.6.1", "values": {"volume": 23.09, "a": 13.704, "b": 14.097, "c": 14.343}, "minus_measured": {"volume": 0.57, "a": 0.064, "b": 0.114, "c": 0.177}, "volume_above_measured_percent": 2.6}, {"method": "r²SCAN+D3", "program": "our DFT code", "values": {"volume": 22.59, "a": 13.632, "b": 13.993, "c": 14.211}, "minus_measured": {"volume": 0.07, "a": -0.008, "b": 0.01, "c": 0.045}, "volume_above_measured_percent": 0.3, "vCPU_hours": 1.9, "longest_run": "Our DFT code, r²SCAN+D3 single point with band energies (60 atoms, 8 k-points, bands at 39 k-points): 79 s on 16 vCPUs (AMD EPYC)"}, {"method": "r²SCAN+D4", "program": "our DFT code", "values": {"volume": 22.73, "a": 13.651, "b": 14.023, "c": 14.25}, "minus_measured": {"volume": 0.21, "a": 0.011, "b": 0.04, "c": 0.084}, "volume_above_measured_percent": 1.0, "vCPU_hours": 3.0, "longest_run": "Our DFT code, r²SCAN+D4 single point with band energies (60 atoms, 8 k-points, bands at 26 k-points): 3.8 min on 16 vCPUs (Intel Xeon)"}, {"method": "r²SCAN+rVV10", "program": "our DFT code", "values": {"volume": 22.64, "a": 13.647, "b": 14.004, "c": 14.218}, "minus_measured": {"volume": 0.12, "a": 0.007, "b": 0.021, "c": 0.052}, "volume_above_measured_percent": 0.6}, {"method": "r²SCAN-L", "program": "VASP 6.6.1", "values": {"volume": 22.98, "a": 13.69, "b": 14.075, "c": 14.314}, "minus_measured": {"volume": 0.46, "a": 0.05, "b": 0.092, "c": 0.148}, "volume_above_measured_percent": 2.1}, {"method": "SCAN", "program": "VASP 6.6.1", "values": {"volume": 22.86, "a": 13.667, "b": 14.043, "c": 14.29}, "minus_measured": {"volume": 0.34, "a": 0.027, "b": 0.06, "c": 0.124}, "volume_above_measured_percent": 1.5}], "hybrid functionals": [{"method": "B3LYP", "program": "our DFT code", "values": {"volume": 24.36, "a": 13.854, "b": 14.41, "c": 14.646}, "minus_measured": {"volume": 1.84, "a": 0.214, "b": 0.427, "c": 0.48}, "volume_above_measured_percent": 8.2, "vCPU_hours": 43, "longest_run": "Our DFT code, B3LYP relaxation (60 atoms, 4 k-points, 11 steps): 73 min on 32 vCPUs (Intel Xeon)"}, {"method": "HSE06", "program": "our DFT code", "values": {"volume": 22.95, "a": 13.662, "b": 14.05, "c": 14.349}, "minus_measured": {"volume": 0.43, "a": 0.022, "b": 0.067, "c": 0.183}, "volume_above_measured_percent": 1.9, "vCPU_hours": 51, "longest_run": "Our DFT code, HSE06 relaxation (60 atoms, 4 k-points, 6 steps): 56 min on 32 vCPUs (Intel Xeon)"}, {"method": "HSE06+D3", "program": "our DFT code", "values": {"volume": 21.72, "a": 13.494, "b": 13.803, "c": 13.994}, "minus_measured": {"volume": -0.8, "a": -0.146, "b": -0.18, "c": -0.172}, "volume_above_measured_percent": -3.5, "vCPU_hours": 28, "longest_run": "Our DFT code, HSE06+D3 relaxation (60 atoms, 4 k-points, 8 steps): 43 min on 32 vCPUs (AMD EPYC)"}, {"method": "HSEsol", "program": "our DFT code", "values": {"volume": 22.17, "a": 13.542, "b": 13.873, "c": 14.16}, "minus_measured": {"volume": -0.35, "a": -0.098, "b": -0.11, "c": -0.006}, "volume_above_measured_percent": -1.5, "vCPU_hours": 47, "longest_run": "Our DFT code, HSEsol relaxation (60 atoms, 4 k-points, 9 steps): 74 min on 32 vCPUs (Intel Xeon)"}, {"method": "PBE0", "program": "our DFT code", "values": {"volume": 22.94, "a": 13.662, "b": 14.057, "c": 14.334}, "minus_measured": {"volume": 0.42, "a": 0.022, "b": 0.074, "c": 0.168}, "volume_above_measured_percent": 1.9, "vCPU_hours": 28, "longest_run": "Our DFT code, PBE0 relaxation (60 atoms, 4 k-points, 6 steps): 33 min on 32 vCPUs (Intel Xeon)"}, {"method": "r²SCAN0", "program": "our DFT code", "values": {"volume": 22.89, "a": 13.658, "b": 14.061, "c": 14.302}, "minus_measured": {"volume": 0.37, "a": 0.018, "b": 0.078, "c": 0.136}, "volume_above_measured_percent": 1.7, "vCPU_hours": 31, "longest_run": "Our DFT code, r²SCAN0 relaxation (60 atoms, 4 k-points, 6 steps): 27 min on 32 vCPUs (AMD EPYC)"}, {"method": "r²SCANh", "program": "our DFT code", "values": {"volume": 22.98, "a": 13.681, "b": 14.076, "c": 14.322}, "minus_measured": {"volume": 0.46, "a": 0.041, "b": 0.093, "c": 0.156}, "volume_above_measured_percent": 2.1, "vCPU_hours": 41, "longest_run": "Our DFT code, r²SCANh relaxation (60 atoms, 4 k-points, 5 steps): 62 min on 32 vCPUs (Intel Xeon)"}]}, "without_a_value": [{"methods": ["HSE06 in VASP"], "why": "Our set-up doesn't run it."}, {"methods": ["r²SCAN in ABINIT"], "why": "Our set-up doesn't run it."}]}